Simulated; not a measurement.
{"formula": "Sr2SnS3F2", "space_group": "Pnma", "property": "cell", "units": {"volume": "Å³ per atom", "a": "Å", "b": "Å", "c": "Å"}, "notes": ["The measured volume is a single paper's, mostly at room temperature, and other papers' can differ from it by 1 or 2%.", "A calculated cell leaves out zero-point and thermal expansion, unless its method names them.", "The starting structure is a measured one from the Crystallography Open Database, with 32 atoms in the primitive cell.", "A method without structure_from relaxed the crystal itself. Its time sums all of its runs on this crystal, with any search of magnetic orders. A method with structure_from starts from that ground state, whose runs its time leaves out, and so does one with relaxed_again_from, which then relaxes the crystal by its own method. Runs on elements and free atoms, which many crystals share, are mostly left out too. Machines differ, so like runs' times can differ severalfold. K-points are counted before symmetry."], "measured": [{"quantity": "volume", "value": 20.79, "conditions": "at an unlisted temperature", "source": "Inorganic Chemistry 45, 917, 2006; COD 4343867"}, {"quantity": "a", "value": 5.936, "conditions": "at an unlisted temperature", "source": "Inorganic Chemistry 45, 917, 2006; COD 4343867"}, {"quantity": "b", "value": 18.842, "conditions": "at an unlisted temperature", "source": "Inorganic Chemistry 45, 917, 2006; COD 4343867"}, {"quantity": "c", "value": 5.949, "conditions": "at an unlisted temperature", "source": "Inorganic Chemistry 45, 917, 2006; COD 4343867"}], "calculated": {"the local density approximation": [{"method": "LDA", "program": "our DFT code", "values": {"volume": 19.52, "a": 5.814, "b": 18.56, "c": 5.788}, "minus_measured": {"volume": -1.27, "a": -0.122, "b": -0.282, "c": -0.161}, "volume_above_measured_percent": -6.1, "vCPU_hours": 0.25, "longest_run": "Our DFT code, LDA single point (32 atoms, 16 k-points, spin-polarised): 24 s on 4 vCPUs (AMD EPYC)"}], "GGAs": [{"method": "AM05", "program": "VASP 6.6.1", "values": {"volume": 20.82, "a": 5.932, "b": 18.893, "c": 5.944}, "minus_measured": {"volume": 0.03, "a": -0.004, "b": 0.051, "c": -0.005}, "volume_above_measured_percent": 0.1}, {"method": "BLYP", "program": "our DFT code", "values": {"volume": 22.81, "a": 6.122, "b": 19.371, "c": 6.156}, "minus_measured": {"volume": 2.02, "a": 0.186, "b": 0.529, "c": 0.207}, "volume_above_measured_percent": 9.7, "vCPU_hours": 0.32, "longest_run": "Our DFT code, BLYP single point (32 atoms, 16 k-points, spin-polarised): 29 s on 4 vCPUs (AMD EPYC)"}, {"method": "PBE", "program": "VASP 6.6.1", "values": {"volume": 21.64, "a": 6.012, "b": 19.099, "c": 6.031}, "minus_measured": {"volume": 0.85, "a": 0.076, "b": 0.257, "c": 0.082}, "volume_above_measured_percent": 4.1}, {"method": "PBE", "program": "our DFT code", "values": {"volume": 21.63, "a": 6.012, "b": 19.098, "c": 6.028}, "minus_measured": {"volume": 0.84, "a": 0.076, "b": 0.256, "c": 0.079}, "volume_above_measured_percent": 4.0, "vCPU_hours": 0.33, "longest_run": "Our DFT code, PBE single point (32 atoms, 16 k-points, spin-polarised): 26 s on 4 vCPUs (AMD EPYC)"}, {"method": "PBEsol", "program": "our DFT code", "values": {"volume": 20.38, "a": 5.894, "b": 18.801, "c": 5.885}, "minus_measured": {"volume": -0.41, "a": -0.042, "b": -0.041, "c": -0.064}, "volume_above_measured_percent": -2.0, "vCPU_hours": 0.28, "longest_run": "Our DFT code, PBEsol single point (32 atoms, 16 k-points, spin-polarised): 27 s on 4 vCPUs (AMD EPYC)"}, {"method": "PBEsol", "program": "VASP 6.6.1", "values": {"volume": 20.39, "a": 5.894, "b": 18.805, "c": 5.887}, "minus_measured": {"volume": -0.4, "a": -0.042, "b": -0.037, "c": -0.062}, "volume_above_measured_percent": -1.9}, {"method": "revPBE", "program": "our DFT code", "values": {"volume": 22.57, "a": 6.09, "b": 19.303, "c": 6.142}, "minus_measured": {"volume": 1.78, "a": 0.154, "b": 0.461, "c": 0.193}, "volume_above_measured_percent": 8.5, "vCPU_hours": 0.25, "longest_run": "Our DFT code, revPBE single point (32 atoms, 16 k-points, spin-polarised): 25 s on 4 vCPUs (AMD EPYC)"}, {"method": "RPBE", "program": "our DFT code", "values": {"volume": 22.9, "a": 6.119, "b": 19.368, "c": 6.184}, "minus_measured": {"volume": 2.11, "a": 0.183, "b": 0.526, "c": 0.235}, "volume_above_measured_percent": 10.1, "vCPU_hours": 0.28, "longest_run": "Our DFT code, RPBE single point (32 atoms, 16 k-points, spin-polarised): 27 s on 4 vCPUs (AMD EPYC)"}], "GGAs with dispersion forces": [{"method": "BEEF-vdW", "program": "VASP 6.6.1", "values": {"volume": 22.13, "a": 6.057, "b": 19.253, "c": 6.074}, "minus_measured": {"volume": 1.34, "a": 0.121, "b": 0.411, "c": 0.125}, "volume_above_measured_percent": 6.4}, {"method": "optB86b-vdW", "program": "VASP 6.6.1", "values": {"volume": 20.76, "a": 5.93, "b": 18.928, "c": 5.917}, "minus_measured": {"volume": -0.03, "a": -0.006, "b": 0.086, "c": -0.032}, "volume_above_measured_percent": -0.2}, {"method": "optB88-vdW", "program": "VASP 6.6.1", "values": {"volume": 21.04, "a": 5.959, "b": 19.004, "c": 5.944}, "minus_measured": {"volume": 0.25, "a": 0.023, "b": 0.162, "c": -0.005}, "volume_above_measured_percent": 1.2}, {"method": "PBE+D3", "program": "our DFT code", "values": {"volume": 20.71, "a": 5.922, "b": 18.948, "c": 5.906}, "minus_measured": {"volume": -0.08, "a": -0.014, "b": 0.106, "c": -0.043}, "volume_above_measured_percent": -0.4, "vCPU_hours": 0.34, "longest_run": "Our DFT code, PBE+D3 single point (32 atoms, 80 k-points): 27 s on 16 vCPUs (Intel Xeon)"}, {"method": "rev-vdW-DF2", "program": "VASP 6.6.1", "values": {"volume": 20.83, "a": 5.937, "b": 18.949, "c": 5.924}, "minus_measured": {"volume": 0.04, "a": 0.001, "b": 0.107, "c": -0.025}, "volume_above_measured_percent": 0.2}, {"method": "revPBE+D3", "program": "our DFT code", "values": {"volume": 20.68, "a": 5.912, "b": 19.016, "c": 5.887}, "minus_measured": {"volume": -0.11, "a": -0.024, "b": 0.174, "c": -0.062}, "volume_above_measured_percent": -0.5, "vCPU_hours": 0.32, "longest_run": "Our DFT code, revPBE+D3 single point (32 atoms, 16 k-points, spin-polarised): 26 s on 4 vCPUs (AMD EPYC)"}, {"method": "rVV10", "program": "VASP 6.6.1", "values": {"volume": 21.29, "a": 5.988, "b": 19.073, "c": 5.966}, "minus_measured": {"volume": 0.5, "a": 0.052, "b": 0.231, "c": 0.017}, "volume_above_measured_percent": 2.4}, {"method": "vdW-DF-cx", "program": "VASP 6.6.1", "values": {"volume": 20.51, "a": 5.905, "b": 18.868, "c": 5.891}, "minus_measured": {"volume": -0.28, "a": -0.031, "b": 0.026, "c": -0.058}, "volume_above_measured_percent": -1.4}, {"method": "vdW-DF2", "program": "VASP 6.6.1", "values": {"volume": 22.61, "a": 6.108, "b": 19.434, "c": 6.095}, "minus_measured": {"volume": 1.82, "a": 0.172, "b": 0.592, "c": 0.146}, "volume_above_measured_percent": 8.7}, {"method": "vdW-DF3-opt2", "program": "VASP 6.6.1", "values": {"volume": 20.66, "a": 5.921, "b": 18.905, "c": 5.905}, "minus_measured": {"volume": -0.13, "a": -0.015, "b": 0.063, "c": -0.044}, "volume_above_measured_percent": -0.7}], "meta-GGAs": [{"method": "LAK", "program": "VASP 6.6.1", "values": {"volume": 21.55, "a": 6.024, "b": 19.005, "c": 6.025}, "minus_measured": {"volume": 0.76, "a": 0.088, "b": 0.163, "c": 0.076}, "volume_above_measured_percent": 3.7}, {"method": "MS2", "program": "VASP 6.6.1", "values": {"volume": 20.94, "a": 5.938, "b": 19.008, "c": 5.935}, "minus_measured": {"volume": 0.15, "a": 0.002, "b": 0.166, "c": -0.014}, "volume_above_measured_percent": 0.7}, {"method": "OFR2", "program": "VASP 6.6.1", "values": {"volume": 20.46, "a": 5.909, "b": 18.779, "c": 5.901}, "minus_measured": {"volume": -0.33, "a": -0.027, "b": -0.063, "c": -0.048}, "volume_above_measured_percent": -1.6}, {"method": "r²SCAN", "program": "our DFT code", "values": {"volume": 21.06, "a": 5.967, "b": 18.898, "c": 5.975}, "minus_measured": {"volume": 0.27, "a": 0.031, "b": 0.056, "c": 0.026}, "volume_above_measured_percent": 1.3, "vCPU_hours": 0.38, "longest_run": "Our DFT code, r²SCAN single point (32 atoms, 16 k-points, spin-polarised): 34 s on 4 vCPUs (AMD EPYC)"}, {"method": "r²SCAN", "program": "VASP 6.6.1", "values": {"volume": 21.04, "a": 5.966, "b": 18.902, "c": 5.971}, "minus_measured": {"volume": 0.25, "a": 0.03, "b": 0.06, "c": 0.022}, "volume_above_measured_percent": 1.2}, {"method": "r²SCAN", "program": "ABINIT 10.8.3", "values": {"volume": 21.04, "a": 5.965, "b": 18.905, "c": 5.971}, "minus_measured": {"volume": 0.25, "a": 0.029, "b": 0.063, "c": 0.022}, "volume_above_measured_percent": 1.2}, {"method": "r²SCAN+D3", "program": "our DFT code", "values": {"volume": 20.66, "a": 5.929, "b": 18.824, "c": 5.923}, "minus_measured": {"volume": -0.13, "a": -0.007, "b": -0.018, "c": -0.026}, "volume_above_measured_percent": -0.6, "vCPU_hours": 0.33, "longest_run": "Our DFT code, r²SCAN+D3 single point (32 atoms, 16 k-points, spin-polarised): 35 s on 4 vCPUs (AMD EPYC)"}, {"method": "r²SCAN+D4", "program": "our DFT code", "values": {"volume": 20.8, "a": 5.942, "b": 18.856, "c": 5.942}, "minus_measured": {"volume": 0.01, "a": 0.006, "b": 0.014, "c": -0.007}, "volume_above_measured_percent": 0.1, "vCPU_hours": 0.33, "longest_run": "Our DFT code, r²SCAN+D4 single point (32 atoms, 16 k-points, spin-polarised): 32 s on 4 vCPUs (AMD EPYC)"}, {"method": "r²SCAN+rVV10", "program": "our DFT code", "values": {"volume": 20.65, "a": 5.929, "b": 18.817, "c": 5.922}, "minus_measured": {"volume": -0.14, "a": -0.007, "b": -0.025, "c": -0.027}, "volume_above_measured_percent": -0.7, "vCPU_hours": 0.52, "longest_run": "Our DFT code, r²SCAN+rVV10 single point (32 atoms, 16 k-points, spin-polarised): 27 s on 16 vCPUs (Intel Xeon)"}, {"method": "SCAN", "program": "VASP 6.6.1", "values": {"volume": 20.72, "a": 5.936, "b": 18.824, "c": 5.934}, "minus_measured": {"volume": -0.07, "a": 0.0, "b": -0.018, "c": -0.015}, "volume_above_measured_percent": -0.4}], "hybrid functionals": [{"method": "B3LYP", "program": "our DFT code", "values": {"volume": 22.13, "a": 6.063, "b": 19.169, "c": 6.094}, "minus_measured": {"volume": 1.34, "a": 0.127, "b": 0.327, "c": 0.145}, "volume_above_measured_percent": 6.4, "vCPU_hours": 1.4, "longest_run": "Our DFT code, B3LYP relaxation (32 atoms, 12 k-points, 6 steps): 72 s on 32 vCPUs (AMD EPYC)"}, {"method": "HSE06", "program": "our DFT code", "values": {"volume": 21.19, "a": 5.969, "b": 18.964, "c": 5.992}, "minus_measured": {"volume": 0.4, "a": 0.033, "b": 0.122, "c": 0.043}, "volume_above_measured_percent": 1.9, "vCPU_hours": 1.4, "longest_run": "Our DFT code, HSE06 single point with band energies (32 atoms, 18 k-points, bands at 1 k-point): 62 s on 32 vCPUs (Intel Xeon)"}, {"method": "HSE06", "program": "VASP 6.6.1", "values": {"volume": 21.21, "a": 5.961, "b": 18.965, "c": 6.006}, "minus_measured": {"volume": 0.42, "a": 0.025, "b": 0.123, "c": 0.057}, "volume_above_measured_percent": 2.0}, {"method": "HSE06+D3", "program": "our DFT code", "values": {"volume": 20.09, "a": 5.863, "b": 18.757, "c": 5.846}, "minus_measured": {"volume": -0.7, "a": -0.073, "b": -0.085, "c": -0.103}, "volume_above_measured_percent": -3.4, "vCPU_hours": 1.9, "longest_run": "Our DFT code, HSE06+D3 relaxation (32 atoms, 12 k-points, 6 steps): 1.9 min on 32 vCPUs (AMD EPYC)"}, {"method": "HSEsol", "program": "our DFT code", "values": {"volume": 20.31, "a": 5.888, "b": 18.748, "c": 5.888}, "minus_measured": {"volume": -0.48, "a": -0.048, "b": -0.094, "c": -0.061}, "volume_above_measured_percent": -2.3, "vCPU_hours": 12, "longest_run": "Our DFT code, HSEsol relaxation (32 atoms, 12 k-points, 7 steps): 18 min on 32 vCPUs (AMD EPYC)"}, {"method": "PBE0", "program": "our DFT code", "values": {"volume": 21.14, "a": 5.965, "b": 18.947, "c": 5.985}, "minus_measured": {"volume": 0.35, "a": 0.029, "b": 0.105, "c": 0.036}, "volume_above_measured_percent": 1.7, "vCPU_hours": 1.5, "longest_run": "Our DFT code, PBE0 relaxation (32 atoms, 12 k-points, 6 steps): 76 s on 32 vCPUs (AMD EPYC)"}, {"method": "r²SCAN0", "program": "our DFT code", "values": {"volume": 20.86, "a": 5.949, "b": 18.816, "c": 5.963}, "minus_measured": {"volume": 0.07, "a": 0.013, "b": -0.026, "c": 0.014}, "volume_above_measured_percent": 0.3, "vCPU_hours": 1.7, "longest_run": "Our DFT code, r²SCAN0 single point with band energies (32 atoms, 18 k-points, bands at 1 k-point): 70 s on 32 vCPUs (AMD EPYC)"}, {"method": "r²SCANh", "program": "our DFT code", "values": {"volume": 20.98, "a": 5.961, "b": 18.863, "c": 5.971}, "minus_measured": {"volume": 0.19, "a": 0.025, "b": 0.021, "c": 0.022}, "volume_above_measured_percent": 0.9, "vCPU_hours": 1.3, "longest_run": "Our DFT code, r²SCANh relaxation (32 atoms, 12 k-points, 5 steps): 47 s on 32 vCPUs (AMD EPYC)"}]}, "without_a_value": [{"methods": ["revTPSS in VASP"], "why": "Our set-up doesn't run it."}, {"methods": ["r²SCAN-L in VASP"], "why": "Our set-up doesn't run it."}]}